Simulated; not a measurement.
{"formula": "V2O5", "space_group": "Pmmn", "property": "formation and cohesive energy", "units": {"formation energy": "eV per atom", "cohesive energy": "eV per atom"}, "notes": ["A measured enthalpy of formation is usually for about 298 K, and from the elements in their standard states. It includes zero-point motion and the heat that the compound and its elements take up from 0 K, which a calculated formation energy leaves out.", "The measured volume is a single paper's, mostly at room temperature, and other papers' can differ from it by 1 or 2%.", "The starting structure is a measured one from the Crystallography Open Database, with 14 atoms in the primitive cell.", "The ground states with a U are in PBE+U (U = 2.4 eV on V).", "A method without structure_from relaxed the crystal itself. Its time sums all of its runs on this crystal, with any search of magnetic orders. A method with structure_from starts from that ground state, whose runs its time leaves out, and so does one with relaxed_again_from, which then relaxes the crystal by its own method. Runs on elements and free atoms, which many crystals share, are mostly left out too. Machines differ, so like runs' times can differ severalfold. K-points are counted before symmetry."], "measured": [{"quantity": "enthalpy of formation", "value": -2.295, "conditions": "at room temperature, taken here to be of the form with space group Pmmn", "source": "quoted by Friedrich et al., arXiv:1811.08952, 2018"}, {"quantity": "cohesive energy", "value": 5.67, "conditions": "as an enthalpy, which we made from the first enthalpy of formation above and the elements' measured enthalpies of atomisation at 298 K", "source": "for the elements, McBride et al., NASA Glenn Coefficients for Calculating Thermodynamic Properties of Individual Species, 2002; Cox et al., CODATA Key Values for Thermodynamics, 1989", "remark": "Vibrations, and the free atoms' spin–orbit coupling, usually put such a value below the cohesive energy that is calculated without them, most of all with light or with heavy elements."}], "calculated": {"the local density approximation": [{"method": "LDA", "program": "our DFT code", "notes": ["Its PAW files were made for PBE, and in tests two programs' LDA formation energies typically differed by 0.01 eV per atom, and by 0.02 in oxides."], "values": {"formation energy": -2.553}, "minus_measured": {"formation energy": -0.258}, "volume_above_measured_percent": -9.2, "vCPU_hours": 0.11, "longest_run": "Our DFT code, LDA relaxation (14 atoms, 60 k-points, 9 steps): 27 s on 4 vCPUs (Intel Xeon)"}], "GGAs": [{"method": "BLYP", "program": "our DFT code", "caution": "Some of these results are doubtful; see the notes after them.", "values": {"formation energy": -2.439}, "minus_measured": {"formation energy": -0.144}, "volume_above_measured_percent": 28.8, "vCPU_hours": 0.16, "longest_run": "Our DFT code, BLYP relaxation (14 atoms, 60 k-points, 13 steps): 48 s on 4 vCPUs (Intel Xeon)", "notes_on_the_results": {"notes": ["Its relaxation moved far from the starting structure, so its bonding may differ from the real crystal's.", "Its layers, chains or molecules are all but unbound in this functional, so its volume probably depends on where the relaxation stopped."]}}, {"method": "PBE", "program": "VASP 6.6.1", "values": {"formation energy": -2.294}, "minus_measured": {"formation energy": 0.001}, "volume_above_measured_percent": 12.6}, {"method": "PBE", "program": "our DFT code", "values": {"formation energy": -2.292}, "minus_measured": {"formation energy": 0.003}, "volume_above_measured_percent": 12.2, "vCPU_hours": 0.13, "longest_run": "Our DFT code, PBE relaxation (14 atoms, 60 k-points, 9 steps): 20 s on 4 vCPUs (AMD EPYC)"}, {"method": "PBEsol", "program": "our DFT code", "values": {"formation energy": -2.321}, "minus_measured": {"formation energy": -0.026}, "volume_above_measured_percent": -0.7, "vCPU_hours": 0.13, "longest_run": "Our DFT code, PBEsol relaxation (14 atoms, 60 k-points, 10 steps): 32 s on 4 vCPUs (Intel Xeon)"}, {"method": "PBEsol", "program": "VASP 6.6.1", "values": {"formation energy": -2.328}, "minus_measured": {"formation energy": -0.033}, "volume_above_measured_percent": -0.6}, {"method": "revPBE", "program": "our DFT code", "caution": "Some of these results are doubtful; see the notes after them.", "values": {"formation energy": -2.194}, "minus_measured": {"formation energy": 0.101}, "volume_above_measured_percent": 54.7, "vCPU_hours": 0.17, "longest_run": "Our DFT code, revPBE relaxation (14 atoms, 60 k-points, 16 steps): 63 s on 4 vCPUs (Intel Xeon)", "notes_on_the_results": {"notes": ["Its relaxation moved far from the starting structure, so its bonding may differ from the real crystal's.", "Its layers, chains or molecules are all but unbound in this functional, so its volume probably depends on where the relaxation stopped."]}}, {"method": "RPBE", "program": "our DFT code", "caution": "Some of these results are doubtful; see the notes after them.", "values": {"formation energy": -2.199}, "minus_measured": {"formation energy": 0.096}, "volume_above_measured_percent": 38.7, "vCPU_hours": 0.15, "longest_run": "Our DFT code, RPBE relaxation (14 atoms, 60 k-points, 12 steps): 45 s on 4 vCPUs (Intel Xeon)", "notes_on_the_results": {"notes": ["Its relaxation moved far from the starting structure, so its bonding may differ from the real crystal's.", "Its layers, chains or molecules are all but unbound in this functional, so its volume probably depends on where the relaxation stopped."]}}], "GGAs with dispersion forces": [{"method": "BEEF-vdW", "program": "VASP 6.6.1", "values": {"formation energy": -2.288}, "minus_measured": {"formation energy": 0.007}, "volume_above_measured_percent": 12.5}, {"method": "optB86b-vdW", "program": "VASP 6.6.1", "values": {"formation energy": -2.413}, "minus_measured": {"formation energy": -0.118}, "volume_above_measured_percent": -0.8}, {"method": "optB88-vdW", "program": "VASP 6.6.1", "values": {"formation energy": -2.494}, "minus_measured": {"formation energy": -0.199}, "volume_above_measured_percent": -0.1}, {"method": "PBE+D3", "program": "our DFT code", "values": {"formation energy": -2.244}, "minus_measured": {"formation energy": 0.051}, "volume_above_measured_percent": 1.1, "vCPU_hours": 0.13, "longest_run": "Our DFT code, PBE+D3 single point with band energies (14 atoms, 60 k-points, bands at 85 k-points): 26 s on 4 vCPUs (Intel Xeon)"}, {"method": "rev-vdW-DF2", "program": "VASP 6.6.1", "values": {"formation energy": -2.403}, "minus_measured": {"formation energy": -0.108}, "volume_above_measured_percent": 0.0}, {"method": "revPBE+D3", "program": "our DFT code", "values": {"formation energy": -2.091}, "minus_measured": {"formation energy": 0.204}, "volume_above_measured_percent": 1.4, "vCPU_hours": 0.11, "longest_run": "Our DFT code, revPBE+D3 relaxation (14 atoms, 60 k-points, 9 steps): 27 s on 4 vCPUs (Intel Xeon)"}, {"method": "rVV10", "program": "VASP 6.6.1", "values": {"formation energy": -2.435}, "minus_measured": {"formation energy": -0.14}, "volume_above_measured_percent": 0.6}, {"method": "vdW-DF-cx", "program": "VASP 6.6.1", "values": {"formation energy": -2.349}, "minus_measured": {"formation energy": -0.054}, "volume_above_measured_percent": -0.8}, {"method": "vdW-DF2", "program": "VASP 6.6.1", "values": {"formation energy": -2.578}, "minus_measured": {"formation energy": -0.283}, "volume_above_measured_percent": 7.7}, {"method": "vdW-DF3-opt2", "program": "VASP 6.6.1", "values": {"formation energy": -2.433}, "minus_measured": {"formation energy": -0.138}, "volume_above_measured_percent": -1.6}], "meta-GGAs": [{"method": "LAK", "program": "VASP 6.6.1", "values": {"formation energy": -2.518}, "minus_measured": {"formation energy": -0.223}, "volume_above_measured_percent": 0.2, "notes_on_the_results": {"notes": ["Its formation energy is from bcc V (space group Im-3m, antiferromagnetic in LAK, unlike the real metal) and O₂ molecules."]}}, {"method": "MS2", "program": "VASP 6.6.1", "values": {"formation energy": -2.331}, "minus_measured": {"formation energy": -0.036}, "volume_above_measured_percent": 0.3}, {"method": "revTPSS", "program": "VASP 6.6.1", "notes": ["In our tests this functional took one or more elements, which it isn't run on, to energies that seem too low by over 0.1 eV per atom. A compound could do the same."], "values": {"formation energy": -2.225}, "minus_measured": {"formation energy": 0.07}, "volume_above_measured_percent": 1.7}, {"method": "r²SCAN", "program": "our DFT code", "values": {"formation energy": -2.466, "cohesive energy": 5.83}, "minus_measured": {"formation energy": -0.171, "cohesive energy": 0.16}, "volume_above_measured_percent": -0.4, "vCPU_hours": 0.1, "longest_run": "Our DFT code, r²SCAN relaxation (14 atoms, 60 k-points, 10 steps): 11 s on 4 vCPUs (AMD EPYC)"}, {"method": "r²SCAN", "program": "VASP 6.6.1", "values": {"formation energy": -2.479, "cohesive energy": 5.81}, "minus_measured": {"formation energy": -0.184, "cohesive energy": 0.14}, "volume_above_measured_percent": -0.7}, {"method": "r²SCAN", "program": "ABINIT 10.8.3", "notes": ["With this program's PAW files, the formation energies of some oxides, nitrides and fluorides lay 0.04 to 0.07 eV per atom from another program's in tests."], "values": {"formation energy": -2.417}, "minus_measured": {"formation energy": -0.122}, "volume_above_measured_percent": -0.8}, {"method": "r²SCAN+D3", "program": "our DFT code", "values": {"formation energy": -2.45}, "minus_measured": {"formation energy": -0.155}, "volume_above_measured_percent": -2.8, "vCPU_hours": 0.15, "longest_run": "Our DFT code, r²SCAN+D3 relaxation (14 atoms, 60 k-points, 10 steps): 32 s on 4 vCPUs (Intel Xeon)"}, {"method": "r²SCAN+D4", "program": "our DFT code", "values": {"formation energy": -2.499}, "minus_measured": {"formation energy": -0.204}, "volume_above_measured_percent": -2.6, "vCPU_hours": 0.14, "longest_run": "Our DFT code, r²SCAN+D4 relaxation (14 atoms, 60 k-points, 10 steps): 32 s on 4 vCPUs (Intel Xeon)"}, {"method": "r²SCAN+rVV10", "program": "our DFT code", "values": {"formation energy": -2.493, "cohesive energy": 5.94}, "minus_measured": {"formation energy": -0.198, "cohesive energy": 0.27}, "volume_above_measured_percent": -3.7, "vCPU_hours": 0.14, "longest_run": "Our DFT code, r²SCAN+rVV10 single point (14 atoms, 60 k-points, spin-polarised): 15 s on 4 vCPUs (Intel Xeon)"}, {"method": "SCAN", "program": "VASP 6.6.1", "values": {"formation energy": -2.503}, "minus_measured": {"formation energy": -0.208}, "volume_above_measured_percent": -2.1, "notes_on_the_results": {"notes": ["Its formation energy is from bcc V (space group Im-3m, ferromagnetic in SCAN, unlike the real metal) and O₂ molecules."]}}], "functionals with a Hubbard U": [{"method": "PBE+U", "program": "our DFT code", "is_fitted_to_such_measurements": true, "notes": ["The reference energies of O₂, F₂, Cl₂ and each metal with a U, and most values of U, were fitted to measured formation enthalpies, which may have included this crystal's."], "values": {"formation energy": -2.339}, "minus_measured": {"formation energy": -0.044}, "volume_above_measured_percent": 12.9, "vCPU_hours": 0.15, "longest_run": "Our DFT code, PBE+U relaxation (14 atoms, 60 k-points, 8 steps): 22 s on 4 vCPUs (AMD EPYC)"}], "hybrid functionals": [{"method": "HSE06", "program": "our DFT code", "values": {"formation energy": -2.351}, "minus_measured": {"formation energy": -0.056}, "volume_above_measured_percent": 8.0, "vCPU_hours": 0.79, "longest_run": "Our DFT code, HSE06 relaxation (14 atoms, 36 k-points, 9 steps): 99 s on 16 vCPUs (Intel Xeon)", "notes_on_the_results": {"notes": ["Its formation energy is from bcc V (space group Im-3m, ferromagnetic in the lowest state that our search found in HSE06, unlike the real metal; the moments lower it by about 35 meV per atom) and O₂ molecules."]}}, {"method": "HSE06+D3", "program": "our DFT code", "values": {"formation energy": -2.255}, "minus_measured": {"formation energy": 0.04}, "volume_above_measured_percent": -2.6, "vCPU_hours": 0.56, "longest_run": "Our DFT code, HSE06+D3 relaxation (14 atoms, 36 k-points, 7 steps): 43 s on 16 vCPUs (Intel Xeon)", "notes_on_the_results": {"notes": ["Its formation energy is from bcc V (space group Im-3m, ferromagnetic in the lowest state that our search found in HSE06+D3, unlike the real metal; the moments lower it by about 35 meV per atom) and O₂ molecules."]}}, {"method": "HSEsol", "program": "our DFT code", "values": {"formation energy": -2.393}, "minus_measured": {"formation energy": -0.098}, "volume_above_measured_percent": -1.1, "vCPU_hours": 2.1, "longest_run": "Our DFT code, HSEsol relaxation (14 atoms, 36 k-points, 9 steps): 6.8 min on 16 vCPUs (Intel Xeon)", "notes_on_the_results": {"notes": ["Its formation energy is from bcc V (space group Im-3m, ferromagnetic in the lowest state that our search found in HSEsol, unlike the real metal) and O₂ molecules."]}}, {"method": "r²SCAN0", "program": "our DFT code", "values": {"formation energy": -2.464}, "minus_measured": {"formation energy": -0.169}, "volume_above_measured_percent": -1.1, "vCPU_hours": 2.1, "longest_run": "Our DFT code, r²SCAN0 relaxation (14 atoms, 36 k-points, 7 steps): 6.9 min on 16 vCPUs (Intel Xeon)", "notes_on_the_results": {"notes": ["Its formation energy is from bcc V (space group Im-3m, ferromagnetic in the lowest state that our search found in r²SCAN0, unlike the real metal) and O₂ molecules."]}}]}, "without_a_value": [{"methods": ["AM05 in VASP"], "why": "It ran, and gave no value of this that we count. Its report says: Elemental O couldn't be calculated in AM05, so there is no formation energy."}, {"methods": ["r²SCAN-L in VASP"], "why": "Our set-up doesn't run it."}, {"methods": ["OFR2 in VASP"], "why": "Our set-up doesn't run it."}]}